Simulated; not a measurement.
{"formula": "UAl3", "space_group": "Pm-3m", "property": "magnetic order and moments", "units": {}, "notes": ["The starting structure is a calculated one from the Materials Project, with 4 atoms in the primitive cell.", "Each ground state has the lowest of a few collinear magnetic orders, which needn't be the real crystal's.", "A method without structure_from relaxed the crystal itself. Its time sums all of its runs on this crystal, with any search of magnetic orders. A method with structure_from starts from that ground state, whose runs its time leaves out, and so does one with relaxed_again_from, which then relaxes the crystal by its own method. Runs on elements and free atoms, which many crystals share, are mostly left out too. Machines differ, so like runs' times can differ severalfold. K-points are counted before symmetry."], "measured": [{"quantity": "magnetic order", "value": "none", "source": "quoted by Kolomiets et al., arXiv:1502.04948, 2015"}], "calculated": {"the local density approximation": [{"method": "LDA, among collinear orders", "program": "our DFT code", "values": {"magnetic order": "antiferromagnetic"}, "vCPU_hours": 0.22, "longest_run": "Our DFT code, LDA relaxation (4 atoms, 2,916 k-points, spin-polarised, 4 steps): 41 s on 4 vCPUs (Intel Xeon)"}], "GGAs": [{"method": "AM05, among collinear orders", "program": "VASP 6.6.1", "values": {"magnetic order": "antiferromagnetic"}}, {"method": "BLYP, among collinear orders", "program": "our DFT code", "values": {"magnetic order": "antiferromagnetic"}, "vCPU_hours": 0.2, "longest_run": "Our DFT code, BLYP single point (8 atoms, 8×8×8 k-mesh, spin-polarised): 30 s on 4 vCPUs (Intel Xeon)"}, {"method": "PBE, among collinear orders", "program": "VASP 6.6.1", "values": {"magnetic order": "antiferromagnetic"}}, {"method": "PBE, among collinear orders", "program": "our DFT code", "values": {"magnetic order": "antiferromagnetic"}, "vCPU_hours": 0.21, "longest_run": "Our DFT code, PBE relaxation (8 atoms, 8×8×8 k-mesh, spin-polarised, 4 steps): 43 s on 4 vCPUs (Intel Xeon)"}, {"method": "PBEsol, among collinear orders", "program": "our DFT code", "values": {"magnetic order": "antiferromagnetic"}, "vCPU_hours": 0.25, "longest_run": "Our DFT code, PBEsol relaxation (4 atoms, 2,916 k-points, spin-polarised, 4 steps): 35 s on 4 vCPUs (AMD EPYC)"}, {"method": "PBEsol, among collinear orders", "program": "VASP 6.6.1", "values": {"magnetic order": "antiferromagnetic"}}, {"method": "revPBE, among collinear orders", "program": "our DFT code", "values": {"magnetic order": "antiferromagnetic"}, "vCPU_hours": 0.2, "longest_run": "Our DFT code, revPBE single point (8 atoms, 8×8×8 k-mesh, spin-polarised): 27 s on 4 vCPUs (Intel Xeon)"}, {"method": "RPBE, among collinear orders", "program": "our DFT code", "values": {"magnetic order": "antiferromagnetic"}, "vCPU_hours": 0.24, "longest_run": "Our DFT code, RPBE single point (8 atoms, 8×8×8 k-mesh, spin-polarised): 28 s on 4 vCPUs (Intel Xeon)"}], "GGAs with dispersion forces": [{"method": "BEEF-vdW, among collinear orders", "program": "VASP 6.6.1", "values": {"magnetic order": "antiferromagnetic"}}, {"method": "optB86b-vdW, among collinear orders", "program": "VASP 6.6.1", "values": {"magnetic order": "antiferromagnetic"}}, {"method": "optB88-vdW, among collinear orders", "program": "VASP 6.6.1", "values": {"magnetic order": "antiferromagnetic"}}, {"method": "PBE+D3, among collinear orders", "program": "our DFT code", "values": {"magnetic order": "antiferromagnetic"}, "vCPU_hours": 0.16, "longest_run": "Our DFT code, PBE+D3 relaxation (4 atoms, 2,916 k-points, spin-polarised, 2 steps): 28 s on 4 vCPUs (Intel Xeon)"}, {"method": "rev-vdW-DF2, among collinear orders", "program": "VASP 6.6.1", "values": {"magnetic order": "antiferromagnetic"}}, {"method": "revPBE+D3, among collinear orders", "program": "our DFT code", "values": {"magnetic order": "antiferromagnetic"}, "vCPU_hours": 0.17, "longest_run": "Our DFT code, revPBE+D3 relaxation (4 atoms, 2,916 k-points, spin-polarised, 4 steps): 40 s on 4 vCPUs (Intel Xeon)"}, {"method": "rVV10, among collinear orders", "program": "VASP 6.6.1", "values": {"magnetic order": "antiferromagnetic"}}, {"method": "vdW-DF-cx, among collinear orders", "program": "VASP 6.6.1", "values": {"magnetic order": "antiferromagnetic"}}, {"method": "vdW-DF2, among collinear orders", "program": "VASP 6.6.1", "values": {"magnetic order": "antiferromagnetic"}}, {"method": "vdW-DF3-opt2, among collinear orders", "program": "VASP 6.6.1", "values": {"magnetic order": "antiferromagnetic"}}], "meta-GGAs": [{"method": "LAK, among collinear orders", "program": "VASP 6.6.1", "values": {"magnetic order": "antiferromagnetic"}}, {"method": "MS2, among collinear orders", "program": "VASP 6.6.1", "notes": ["In our tests on magnetic metals, MS2's runs in VASP on one structure settled in states up to 0.17 eV per atom apart."], "values": {"magnetic order": "antiferromagnetic"}}, {"method": "revTPSS, among collinear orders", "program": "VASP 6.6.1", "values": {"magnetic order": "antiferromagnetic"}}, {"method": "r²SCAN+D3, among collinear orders", "program": "our DFT code", "values": {"magnetic order": "antiferromagnetic"}, "vCPU_hours": 0.25, "longest_run": "Our DFT code, r²SCAN+D3 single point (8 atoms, 8×8×8 k-mesh, spin-polarised): 41 s on 4 vCPUs (Intel Xeon)"}, {"method": "r²SCAN+D4, among collinear orders", "program": "our DFT code", "values": {"magnetic order": "antiferromagnetic"}, "vCPU_hours": 0.25, "longest_run": "Our DFT code, r²SCAN+D4 single point (8 atoms, 8×8×8 k-mesh, spin-polarised): 44 s on 4 vCPUs (Intel Xeon)"}, {"method": "r²SCAN+rVV10, among collinear orders", "program": "our DFT code", "values": {"magnetic order": "antiferromagnetic"}, "vCPU_hours": 0.39, "longest_run": "Our DFT code, r²SCAN+rVV10 relaxation (4 atoms, 500 k-points, spin-polarised, 5 steps): 46 s on 4 vCPUs (Intel Xeon)"}, {"method": "r²SCAN, among collinear orders", "program": "our DFT code", "values": {"magnetic order": "antiferromagnetic"}, "vCPU_hours": 0.32, "longest_run": "Our DFT code, r²SCAN single point (8 atoms, 8×8×8 k-mesh, spin-polarised): 44 s on 4 vCPUs (Intel Xeon)"}, {"method": "r²SCAN, among collinear orders", "program": "VASP 6.6.1", "values": {"magnetic order": "antiferromagnetic"}}, {"method": "r²SCAN-L, among collinear orders", "program": "VASP 6.6.1", "values": {"magnetic order": "antiferromagnetic"}}], "hybrid functionals": [{"method": "B3LYP, among a few collinear orders from r²SCAN's search", "program": "our DFT code", "values": {"magnetic order": "antiferromagnetic"}, "vCPU_hours": 2.6, "longest_run": "Our DFT code, B3LYP relaxation (8 atoms, 5×5×5 k-mesh, spin-polarised, 4 steps): 3.2 min on 16 vCPUs (Intel Xeon)"}, {"method": "HSE06+D3, among a few collinear orders from r²SCAN's search", "program": "our DFT code", "values": {"magnetic order": "antiferromagnetic"}, "vCPU_hours": 1.9, "longest_run": "Our DFT code, HSE06+D3 relaxation (8 atoms, 5×5×5 k-mesh, spin-polarised, 5 steps): 99 s on 16 vCPUs (AMD EPYC)"}, {"method": "HSE06, among a few collinear orders from r²SCAN's search", "program": "our DFT code", "values": {"magnetic order": "antiferromagnetic"}, "vCPU_hours": 1.9, "longest_run": "Our DFT code, HSE06 relaxation (8 atoms, 5×5×5 k-mesh, spin-polarised, 4 steps): 2.1 min on 16 vCPUs (Intel Xeon)"}, {"method": "HSEsol, among a few collinear orders from r²SCAN's search", "program": "our DFT code", "values": {"magnetic order": "antiferromagnetic"}, "vCPU_hours": 1.8, "longest_run": "Our DFT code, HSEsol relaxation (8 atoms, 5×5×5 k-mesh, spin-polarised, 4 steps): 88 s on 16 vCPUs (AMD EPYC)"}, {"method": "PBE0, among a few collinear orders from r²SCAN's search", "program": "our DFT code", "values": {"magnetic order": "antiferromagnetic"}, "vCPU_hours": 3.4, "longest_run": "Our DFT code, PBE0 relaxation (4 atoms, 250 k-points, spin-polarised, 4 steps): 6.0 min on 16 vCPUs (Intel Xeon)"}, {"method": "r²SCAN0, among a few collinear orders from r²SCAN's search", "program": "our DFT code", "values": {"magnetic order": "antiferromagnetic"}, "vCPU_hours": 2.2, "longest_run": "Our DFT code, r²SCAN0 relaxation (4 atoms, 250 k-points, spin-polarised, 4 steps): 2.0 min on 16 vCPUs (AMD EPYC)"}, {"method": "r²SCANh, among a few collinear orders from r²SCAN's search", "program": "our DFT code", "values": {"magnetic order": "antiferromagnetic"}, "vCPU_hours": 1.8, "longest_run": "Our DFT code, r²SCANh relaxation (8 atoms, 5×5×5 k-mesh, spin-polarised, 4 steps): 2.2 min on 16 vCPUs (Intel Xeon)"}]}, "without_a_value": [{"methods": ["OFR2 in VASP"], "why": "It gave no result. The electrons settled in another state when the bands were calculated."}, {"methods": ["r²SCAN in ABINIT"], "why": "Our set-up doesn't run it."}], "notes_on_the_results": {"notes_on_several_methods": [{"methods": "all", "note": "The real moments on uranium, and their order, may be quite different, and in many such metals they vanish."}]}}